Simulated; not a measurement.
{"formula": "CaS", "space_group": "Fm-3m", "property": "heat capacity and entropy", "units": {"heat capacity": "J/(K·mol of atoms)", "standard entropy": "J/(K·mol of atoms)"}, "notes": ["A measured heat capacity is at constant pressure, and so tends to lie above one at constant volume. It also includes any share of the spins and of the conduction electrons.", "A measured entropy includes any share of the spins and of the conduction electrons, and what expansion adds, which a value at a fixed volume leaves out.", "The starting structure is a measured one from the Crystallography Open Database, with 2 atoms in the primitive cell.", "A method without structure_from relaxed the crystal itself. Its time sums all of its runs on this crystal, with any search of magnetic orders. A method with structure_from starts from that ground state, whose runs its time leaves out, and so does one with relaxed_again_from, which then relaxes the crystal by its own method. Runs on elements and free atoms, which many crystals share, are mostly left out too. Machines differ, so like runs' times can differ severalfold. K-points are counted before symmetry."], "measured": [{"quantity": "heat capacity", "value": 23.7, "conditions": "at 300 K", "source": "quoted by Nath et al., arXiv:1603.06924, 2016"}, {"quantity": "standard entropy", "value": 28.25, "conditions": "at 298 K", "source": "quoted by the CRC Handbook of Chemistry and Physics, 2000"}], "calculated": {"learned potentials": [{"method": "PET-MAD", "program": "the learned potential PET-MAD", "relaxed_again_from": "r²SCAN", "calculation": "harmonic phonons in a learned potential", "qualified_as": {"heat capacity": "harmonic, at constant volume, on a structure that the potential relaxed and DFT didn't, at 298 K", "standard entropy": "harmonic, on a structure that the potential relaxed and DFT didn't, at 298 K"}, "values": {"heat capacity": 23.0, "standard entropy": 28.3}, "minus_measured": {"heat capacity": -0.7, "standard entropy": 0.1}, "vCPU_hours": 0.023, "longest_run": "phonopy, phonon spectrum and thermal properties from given force constants (2 atoms): 2 s on 4 vCPUs (AMD EPYC)"}, {"method": "PET-OMAD", "program": "the learned potential PET-OMAD", "relaxed_again_from": "r²SCAN", "calculation": "harmonic phonons in a learned potential", "qualified_as": {"heat capacity": "harmonic, at constant volume, on a structure that the potential relaxed and DFT didn't, at 298 K", "standard entropy": "harmonic, on a structure that the potential relaxed and DFT didn't, at 298 K"}, "values": {"heat capacity": 23.0, "standard entropy": 28.4}, "minus_measured": {"heat capacity": -0.7, "standard entropy": 0.1}, "vCPU_hours": 0.022, "longest_run": "phonopy, phonon spectrum and thermal properties from given force constants (2 atoms): 2 s on 4 vCPUs (AMD EPYC)"}, {"method": "PET-OMat", "program": "the learned potential PET-OMat", "relaxed_again_from": "r²SCAN", "calculation": "harmonic phonons in a learned potential", "qualified_as": {"heat capacity": "harmonic, at constant volume, on a structure that the potential relaxed and DFT didn't, at 298 K", "standard entropy": "harmonic, on a structure that the potential relaxed and DFT didn't, at 298 K"}, "values": {"heat capacity": 23.1, "standard entropy": 28.9}, "minus_measured": {"heat capacity": -0.6, "standard entropy": 0.6}, "vCPU_hours": 0.019, "longest_run": "phonopy, phonon spectrum and thermal properties from given force constants (2 atoms): 2 s on 4 vCPUs (AMD EPYC)"}]}}